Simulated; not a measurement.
{"formula": "TiTe2", "space_group": "P-3m1", "property": "cell", "units": {"volume": "Å³ per atom", "a": "Å", "c": "Å"}, "notes": ["The measured volume is a single paper's, mostly at room temperature, and other papers' can differ from it by 1 or 2%.", "A calculated cell leaves out zero-point and thermal expansion, unless its method names them.", "The starting structure is a measured one from the Crystallography Open Database, with 3 atoms in the primitive cell.", "A method without structure_from relaxed the crystal itself. Its time sums all of its runs on this crystal, with any search of magnetic orders. A method with structure_from starts from that ground state, whose runs its time leaves out, and so does one with relaxed_again_from, which then relaxes the crystal by its own method. Runs on elements and free atoms, which many crystals share, are mostly left out too. Machines differ, so like runs' times can differ severalfold. K-points are counted before symmetry."], "caution": "Some of these results are doubtful; see the notes after them.", "measured": [{"quantity": "volume", "value": 26.76, "conditions": "at an unlisted temperature", "source": "Arnaud and Chevreton, Journal of Solid State Chemistry, 1981; COD 1008063"}, {"quantity": "a", "value": 3.777, "conditions": "at an unlisted temperature", "source": "Arnaud and Chevreton, Journal of Solid State Chemistry, 1981; COD 1008063"}, {"quantity": "c", "value": 6.498, "conditions": "at an unlisted temperature", "source": "Arnaud and Chevreton, Journal of Solid State Chemistry, 1981; COD 1008063"}], "calculated": {"the local density approximation": [{"method": "LDA", "program": "our DFT code", "values": {"volume": 24.58, "a": 3.666, "c": 6.335}, "minus_measured": {"volume": -2.18, "a": -0.111, "c": -0.163}, "volume_above_measured_percent": -8.1, "magnetic_order": "none", "vCPU_hours": 0.16, "longest_run": "Our DFT code, LDA single point (6 atoms, 288 k-points, spin-polarised, light settings): 16 s on 4 vCPUs (AMD EPYC)"}], "GGAs": [{"method": "AM05", "program": "VASP 6.6.1", "values": {"volume": 25.75, "a": 3.69, "c": 6.549}, "minus_measured": {"volume": -1.01, "a": -0.087, "c": 0.051}, "volume_above_measured_percent": -3.8, "magnetic_order": "none"}, {"method": "BLYP", "program": "our DFT code", "caution": "Some of these results are doubtful; see the notes after them.", "values": {"volume": 57.85}, "minus_measured": {"volume": 31.09}, "volume_above_measured_percent": 116.2, "magnetic_order": "none", "vCPU_hours": 0.22, "longest_run": "Our DFT code, BLYP relaxation, unconverged (3 atoms, 576 k-points, 30 steps): 48 s on 4 vCPUs (Intel Xeon)"}, {"method": "PBE", "program": "VASP 6.6.1", "values": {"volume": 28.46, "a": 3.759, "c": 6.976}, "minus_measured": {"volume": 1.7, "a": -0.018, "c": 0.478}, "volume_above_measured_percent": 6.4, "magnetic_order": "none"}, {"method": "PBE", "program": "our DFT code", "values": {"volume": 28.6, "a": 3.762, "c": 7.001}, "minus_measured": {"volume": 1.84, "a": -0.015, "c": 0.503}, "volume_above_measured_percent": 6.9, "magnetic_order": "none", "vCPU_hours": 0.15, "longest_run": "Our DFT code, PBE relaxation (3 atoms, 576 k-points, 7 steps): 15 s on 4 vCPUs (AMD EPYC)"}, {"method": "PBEsol", "program": "our DFT code", "values": {"volume": 25.4, "a": 3.695, "c": 6.444}, "minus_measured": {"volume": -1.36, "a": -0.082, "c": -0.054}, "volume_above_measured_percent": -5.1, "magnetic_order": "none", "vCPU_hours": 0.14, "longest_run": "Our DFT code, PBEsol relaxation (3 atoms, 576 k-points, 7 steps): 13 s on 4 vCPUs (AMD EPYC)"}, {"method": "PBEsol", "program": "VASP 6.6.1", "values": {"volume": 25.39, "a": 3.699, "c": 6.43}, "minus_measured": {"volume": -1.37, "a": -0.078, "c": -0.068}, "volume_above_measured_percent": -5.1, "magnetic_order": "none"}, {"method": "revPBE", "program": "our DFT code", "caution": "Some of these results are doubtful; see the notes after them.", "values": {"volume": 41.66}, "minus_measured": {"volume": 14.9}, "volume_above_measured_percent": 55.7, "magnetic_order": "none", "vCPU_hours": 0.17, "longest_run": "Our DFT code, revPBE relaxation (3 atoms, 576 k-points, 19 steps): 24 s on 4 vCPUs (Intel Xeon)"}, {"method": "RPBE", "program": "our DFT code", "caution": "Some of these results are doubtful; see the notes after them.", "values": {"volume": 38.49, "a": 3.811, "c": 9.18}, "minus_measured": {"volume": 11.73, "a": 0.034, "c": 2.682}, "volume_above_measured_percent": 43.8, "magnetic_order": "none", "vCPU_hours": 0.18, "longest_run": "Our DFT code, RPBE relaxation (3 atoms, 1,944 k-points, 5 steps): 35 s on 4 vCPUs (AMD EPYC)"}], "GGAs with dispersion forces": [{"method": "BEEF-vdW", "program": "VASP 6.6.1", "values": {"volume": 28.51, "a": 3.801, "c": 6.835}, "minus_measured": {"volume": 1.75, "a": 0.024, "c": 0.337}, "volume_above_measured_percent": 6.5, "magnetic_order": "none"}, {"method": "optB86b-vdW", "program": "VASP 6.6.1", "values": {"volume": 26.48, "a": 3.748, "c": 6.529}, "minus_measured": {"volume": -0.28, "a": -0.029, "c": 0.031}, "volume_above_measured_percent": -1.0, "magnetic_order": "none"}, {"method": "optB88-vdW", "program": "VASP 6.6.1", "values": {"volume": 27.49, "a": 3.796, "c": 6.611}, "minus_measured": {"volume": 0.73, "a": 0.019, "c": 0.113}, "volume_above_measured_percent": 2.7, "magnetic_order": "none"}, {"method": "PBE+D3", "program": "our DFT code", "values": {"volume": 25.18, "a": 3.697, "c": 6.384}, "minus_measured": {"volume": -1.58, "a": -0.08, "c": -0.114}, "volume_above_measured_percent": -5.9, "magnetic_order": "none", "vCPU_hours": 0.17, "longest_run": "Our DFT code, PBE+D3 single point with band energies (3 atoms, 648 k-points, bands at 333 k-points): 18 s on 4 vCPUs (AMD EPYC)"}, {"method": "rev-vdW-DF2", "program": "VASP 6.6.1", "values": {"volume": 26.54, "a": 3.753, "c": 6.526}, "minus_measured": {"volume": -0.22, "a": -0.024, "c": 0.028}, "volume_above_measured_percent": -0.8, "magnetic_order": "none"}, {"method": "revPBE+D3", "program": "our DFT code", "values": {"volume": 24.21, "a": 3.658, "c": 6.269}, "minus_measured": {"volume": -2.55, "a": -0.119, "c": -0.229}, "volume_above_measured_percent": -9.5, "magnetic_order": "none", "vCPU_hours": 0.13, "longest_run": "Our DFT code, revPBE+D3 single point with band energies (3 atoms, 756 k-points, bands at 375 k-points): 15 s on 4 vCPUs (AMD EPYC)"}, {"method": "rVV10", "program": "VASP 6.6.1", "values": {"volume": 28.17, "a": 3.833, "c": 6.642}, "minus_measured": {"volume": 1.41, "a": 0.056, "c": 0.144}, "volume_above_measured_percent": 5.3, "magnetic_order": "none"}, {"method": "vdW-DF-cx", "program": "VASP 6.6.1", "values": {"volume": 25.74, "a": 3.717, "c": 6.452}, "minus_measured": {"volume": -1.02, "a": -0.06, "c": -0.046}, "volume_above_measured_percent": -3.8, "magnetic_order": "none"}, {"method": "vdW-DF2", "program": "VASP 6.6.1", "values": {"volume": 31.53, "a": 3.969, "c": 6.935}, "minus_measured": {"volume": 4.77, "a": 0.192, "c": 0.437}, "volume_above_measured_percent": 17.8, "magnetic_order": "none"}, {"method": "vdW-DF3-opt2", "program": "VASP 6.6.1", "values": {"volume": 26.3, "a": 3.744, "c": 6.497}, "minus_measured": {"volume": -0.46, "a": -0.033, "c": -0.001}, "volume_above_measured_percent": -1.7, "magnetic_order": "none"}], "meta-GGAs": [{"method": "LAK", "program": "VASP 6.6.1", "values": {"volume": 30.72, "a": 3.864, "c": 7.128}, "minus_measured": {"volume": 3.96, "a": 0.087, "c": 0.63}, "volume_above_measured_percent": 14.8, "magnetic_order": "none"}, {"method": "MS2", "program": "VASP 6.6.1", "values": {"volume": 26.64, "a": 3.732, "c": 6.626}, "minus_measured": {"volume": -0.12, "a": -0.045, "c": 0.128}, "volume_above_measured_percent": -0.5, "magnetic_order": "none"}, {"method": "OFR2", "program": "VASP 6.6.1", "values": {"volume": 26.81, "a": 3.759, "c": 6.574}, "minus_measured": {"volume": 0.05, "a": -0.018, "c": 0.076}, "volume_above_measured_percent": 0.2, "magnetic_order": "none"}, {"method": "revTPSS", "program": "VASP 6.6.1", "values": {"volume": 26.37, "a": 3.722, "c": 6.594}, "minus_measured": {"volume": -0.39, "a": -0.055, "c": 0.096}, "volume_above_measured_percent": -1.5, "magnetic_order": "none"}, {"method": "r²SCAN", "program": "our DFT code", "values": {"volume": 28.83, "a": 3.798, "c": 6.922}, "minus_measured": {"volume": 2.07, "a": 0.021, "c": 0.424}, "volume_above_measured_percent": 7.7, "magnetic_order": "none", "vCPU_hours": 0.12, "longest_run": "Our DFT code, r²SCAN relaxation (3 atoms, 576 k-points, spin-polarised, 9 steps): 19 s on 4 vCPUs (AMD EPYC)"}, {"method": "r²SCAN", "program": "VASP 6.6.1", "values": {"volume": 28.81, "a": 3.804, "c": 6.898}, "minus_measured": {"volume": 2.05, "a": 0.027, "c": 0.4}, "volume_above_measured_percent": 7.7, "magnetic_order": "none"}, {"method": "r²SCAN", "program": "ABINIT 10.8.3", "values": {"volume": 29.56, "a": 3.819, "c": 7.022}, "minus_measured": {"volume": 2.8, "a": 0.042, "c": 0.524}, "volume_above_measured_percent": 10.5, "magnetic_order": "none"}, {"method": "r²SCAN+D3", "program": "our DFT code", "values": {"volume": 27.04, "a": 3.771, "c": 6.586}, "minus_measured": {"volume": 0.28, "a": -0.006, "c": 0.088}, "volume_above_measured_percent": 1.1, "magnetic_order": "none", "vCPU_hours": 0.19, "longest_run": "Our DFT code, r²SCAN+D3 relaxation (3 atoms, 576 k-points, spin-polarised, 6 steps): 28 s on 4 vCPUs (AMD EPYC)"}, {"method": "r²SCAN+D4", "program": "our DFT code", "values": {"volume": 27.69, "a": 3.786, "c": 6.691}, "minus_measured": {"volume": 0.93, "a": 0.009, "c": 0.193}, "volume_above_measured_percent": 3.5, "magnetic_order": "none", "vCPU_hours": 0.1, "longest_run": "Our DFT code, r²SCAN+D4 relaxation (3 atoms, 576 k-points, spin-polarised, 8 steps): 25 s on 4 vCPUs (Intel Xeon 6975P-C)"}, {"method": "r²SCAN+rVV10", "program": "our DFT code", "values": {"volume": 27.32, "a": 3.78, "c": 6.622}, "minus_measured": {"volume": 0.56, "a": 0.003, "c": 0.124}, "volume_above_measured_percent": 2.1, "magnetic_order": "none", "vCPU_hours": 0.21, "longest_run": "Our DFT code, r²SCAN+rVV10 single point with band energies (3 atoms, 648 k-points, bands at 320 k-points): 15 s on 4 vCPUs (AMD EPYC)"}, {"method": "r²SCAN-L", "program": "VASP 6.6.1", "values": {"volume": 28.95, "a": 3.807, "c": 6.92}, "minus_measured": {"volume": 2.19, "a": 0.03, "c": 0.422}, "volume_above_measured_percent": 8.2, "magnetic_order": "none"}, {"method": "SCAN", "program": "VASP 6.6.1", "values": {"volume": 28.14, "a": 3.768, "c": 6.867}, "minus_measured": {"volume": 1.38, "a": -0.009, "c": 0.369}, "volume_above_measured_percent": 5.2, "magnetic_order": "none"}], "hybrid functionals": [{"method": "B3LYP", "program": "our DFT code", "caution": "Some of these results are doubtful; see the notes after them.", "values": {"volume": 42.65}, "minus_measured": {"volume": 15.89}, "volume_above_measured_percent": 59.4, "magnetic_order": "none", "vCPU_hours": 3.8, "longest_run": "Our DFT code, B3LYP relaxation (3 atoms, 320 k-points, 22 steps): 8.3 min on 16 vCPUs (AMD EPYC)"}, {"method": "HSE06", "program": "our DFT code", "values": {"volume": 29.17, "a": 3.782, "c": 7.065}, "minus_measured": {"volume": 2.41, "a": 0.005, "c": 0.567}, "volume_above_measured_percent": 9.0, "magnetic_order": "none", "vCPU_hours": 2.8, "longest_run": "Our DFT code, HSE06 relaxation (3 atoms, 320 k-points, 7 steps): 4.1 min on 16 vCPUs (AMD EPYC)"}, {"method": "HSE06+D3", "program": "our DFT code", "values": {"volume": 24.49, "a": 3.688, "c": 6.238}, "minus_measured": {"volume": -2.27, "a": -0.089, "c": -0.26}, "volume_above_measured_percent": -8.5, "magnetic_order": "none", "vCPU_hours": 2.1, "longest_run": "Our DFT code, HSE06+D3 relaxation (3 atoms, 320 k-points, 7 steps): 3.0 min on 16 vCPUs (AMD EPYC)"}, {"method": "HSEsol", "program": "our DFT code", "values": {"volume": 26.17, "a": 3.735, "c": 6.496}, "minus_measured": {"volume": -0.59, "a": -0.042, "c": -0.002}, "volume_above_measured_percent": -2.2, "magnetic_order": "none", "vCPU_hours": 3.4, "longest_run": "Our DFT code, HSEsol relaxation (3 atoms, 320 k-points, 10 steps): 4.2 min on 16 vCPUs (AMD EPYC)"}, {"method": "r²SCAN0", "program": "our DFT code", "values": {"volume": 28.99, "a": 3.802, "c": 6.947}, "minus_measured": {"volume": 2.23, "a": 0.025, "c": 0.449}, "volume_above_measured_percent": 8.3, "magnetic_order": "none", "vCPU_hours": 15, "longest_run": "Our DFT code, r²SCAN0 relaxation (3 atoms, 320 k-points, spin-polarised, 6 steps): 12 min on 16 vCPUs (Intel Xeon)"}, {"method": "r²SCANh", "program": "our DFT code", "values": {"volume": 28.97, "a": 3.807, "c": 6.924}, "minus_measured": {"volume": 2.21, "a": 0.03, "c": 0.426}, "volume_above_measured_percent": 8.3, "magnetic_order": "none", "vCPU_hours": 2.4, "longest_run": "Our DFT code, r²SCANh single point (3 atoms, 320 k-points, spin-polarised): 3.2 min on 16 vCPUs (Intel Xeon)"}]}, "notes_on_the_results": {"notes_on_several_methods": [{"methods": ["BLYP", "revPBE", "RPBE", "B3LYP"], "note": "Its relaxation moved far from the starting structure, so its bonding may differ from the real crystal's."}, {"methods": ["BLYP", "revPBE", "RPBE", "B3LYP"], "note": "Its layers, chains or molecules are all but unbound in this functional, so its volume probably depends on where the relaxation stopped."}]}}